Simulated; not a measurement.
{"formula": "TiO2", "space_group": "P4_2/mnm", "property": "formation and cohesive energy", "units": {"formation energy": "eV per atom", "cohesive energy": "eV per atom"}, "notes": ["A measured enthalpy of formation is usually for about 298 K, and from the elements in their standard states. It includes zero-point motion and the heat that the compound and its elements take up from 0 K, which a calculated formation energy leaves out.", "The measured volume is a single paper's, mostly at room temperature, and other papers' can differ from it by 1 or 2%.", "The starting structure is a measured one from the Crystallography Open Database, with 6 atoms in the primitive cell.", "A method without structure_from relaxed the crystal itself. Its time sums all of its runs on this crystal, with any search of magnetic orders. A method with structure_from starts from that ground state, whose runs its time leaves out, and so does one with relaxed_again_from, which then relaxes the crystal by its own method. Runs on elements and free atoms, which many crystals share, are mostly left out too. Machines differ, so like runs' times can differ severalfold. K-points are counted before symmetry."], "measured": [{"quantity": "enthalpy of formation", "value": -3.261, "conditions": "at room temperature, taken here to be of the form with space group P4_2/mnm", "source": "quoted by Friedrich et al., arXiv:1811.08952, 2018"}, {"quantity": "cohesive energy", "value": 6.62, "conditions": "as an enthalpy, which we made from the first enthalpy of formation above and the elements' measured enthalpies of atomisation at 298 K", "source": "for the elements, Cox et al., CODATA Key Values for Thermodynamics, 1989", "remark": "Vibrations, and the free atoms' spin–orbit coupling, usually put such a value below the cohesive energy that is calculated without them, most of all with light or with heavy elements."}], "calculated": {"learned potentials": [{"method": "MACE-MPA-0 (a learned potential that was trained on PBE), at its own relaxed structure and not DFT's", "program": "UPET 0.3.1; MACE 0.3.16; ASE 3.30", "values": {"formation energy": -2.943}, "minus_measured": {"formation energy": 0.318}, "vCPU_hours": 0.39, "longest_run": "The learned potentials MACE-MPA-0, PET-MAD, PET-OMat and PET-OMATPES, relaxation in each (52 atoms): 50 s on 4 vCPUs (AMD EPYC)", "time_is_shared_with": ["PET-MAD", "PET-OMATPES", "PET-OMat"]}, {"method": "PET-MAD (a learned potential that was trained on r²SCAN), at its own relaxed structure and not DFT's", "program": "UPET 0.3.1; MACE 0.3.16; ASE 3.30", "values": {"formation energy": -3.324}, "minus_measured": {"formation energy": -0.063}, "vCPU_hours": 0.39, "longest_run": "The learned potentials MACE-MPA-0, PET-MAD, PET-OMat and PET-OMATPES, relaxation in each (52 atoms): 50 s on 4 vCPUs (AMD EPYC)", "time_is_shared_with": ["PET-OMATPES", "PET-OMat", "MACE-MPA-0"]}, {"method": "PET-OMat (a learned potential that was trained on PBE), at its own relaxed structure and not DFT's", "program": "UPET 0.3.1; MACE 0.3.16; ASE 3.30", "values": {"formation energy": -3.002}, "minus_measured": {"formation energy": 0.259}, "vCPU_hours": 0.39, "longest_run": "The learned potentials MACE-MPA-0, PET-MAD, PET-OMat and PET-OMATPES, relaxation in each (52 atoms): 50 s on 4 vCPUs (AMD EPYC)", "time_is_shared_with": ["PET-MAD", "PET-OMATPES", "MACE-MPA-0"]}, {"method": "PET-OMATPES (a learned potential that was trained on r²SCAN), at its own relaxed structure and not DFT's", "program": "UPET 0.3.1; MACE 0.3.16; ASE 3.30", "values": {"formation energy": -3.279}, "minus_measured": {"formation energy": -0.018}, "vCPU_hours": 0.39, "longest_run": "The learned potentials MACE-MPA-0, PET-MAD, PET-OMat and PET-OMATPES, relaxation in each (52 atoms): 50 s on 4 vCPUs (AMD EPYC)", "time_is_shared_with": ["PET-MAD", "PET-OMat", "MACE-MPA-0"]}], "the local density approximation": [{"method": "LDA", "program": "our DFT code", "notes": ["Its PAW files were made for PBE, and in tests two programs' LDA formation energies typically differed by 0.01 eV per atom, and by 0.02 in oxides."], "values": {"formation energy": -3.388}, "minus_measured": {"formation energy": -0.127}, "volume_above_measured_percent": -3.2, "vCPU_hours": 0.017, "longest_run": "Our DFT code, LDA relaxation (6 atoms, 144 k-points, 6 steps): 5 s on 4 vCPUs (Intel Xeon)"}], "GGAs": [{"method": "BLYP", "program": "our DFT code", "values": {"formation energy": -3.151}, "minus_measured": {"formation energy": 0.11}, "volume_above_measured_percent": 5.1, "vCPU_hours": 0.02, "longest_run": "Our DFT code, BLYP relaxation (6 atoms, 144 k-points, 9 steps): 10 s on 4 vCPUs (Intel Xeon)"}, {"method": "PBE", "program": "VASP 6.6.1", "values": {"formation energy": -3.02}, "minus_measured": {"formation energy": 0.241}, "volume_above_measured_percent": 2.4}, {"method": "PBE", "program": "our DFT code", "values": {"formation energy": -3.015}, "minus_measured": {"formation energy": 0.246}, "volume_above_measured_percent": 2.5, "vCPU_hours": 0.022, "longest_run": "Our DFT code, PBE single point with band energies (6 atoms, 128 k-points, bands at 108 k-points): 8 s on 4 vCPUs (Intel Xeon)"}, {"method": "PBEsol", "program": "our DFT code", "values": {"formation energy": -3.108}, "minus_measured": {"formation energy": 0.153}, "volume_above_measured_percent": -0.6, "vCPU_hours": 0.014, "longest_run": "Our DFT code, PBEsol relaxation (6 atoms, 144 k-points, 5 steps): 5 s on 4 vCPUs (Intel Xeon)"}, {"method": "PBEsol", "program": "VASP 6.6.1", "values": {"formation energy": -3.118}, "minus_measured": {"formation energy": 0.143}, "volume_above_measured_percent": -0.7}, {"method": "revPBE", "program": "our DFT code", "values": {"formation energy": -2.848}, "minus_measured": {"formation energy": 0.413}, "volume_above_measured_percent": 4.3, "vCPU_hours": 0.018, "longest_run": "Our DFT code, revPBE relaxation (6 atoms, 144 k-points, 7 steps): 6 s on 4 vCPUs (Intel Xeon)"}, {"method": "RPBE", "program": "our DFT code", "values": {"formation energy": -2.834}, "minus_measured": {"formation energy": 0.427}, "volume_above_measured_percent": 5.0, "vCPU_hours": 0.019, "longest_run": "Our DFT code, RPBE relaxation (6 atoms, 144 k-points, 6 steps): 7 s on 4 vCPUs (Intel Xeon)"}], "GGAs with dispersion forces": [{"method": "BEEF-vdW", "program": "VASP 6.6.1", "values": {"formation energy": -3.02}, "minus_measured": {"formation energy": 0.241}, "volume_above_measured_percent": 3.3}, {"method": "optB86b-vdW", "program": "VASP 6.6.1", "values": {"formation energy": -3.228}, "minus_measured": {"formation energy": 0.033}, "volume_above_measured_percent": 0.7}, {"method": "optB88-vdW", "program": "VASP 6.6.1", "values": {"formation energy": -3.318}, "minus_measured": {"formation energy": -0.057}, "volume_above_measured_percent": 1.5}, {"method": "PBE+D3", "program": "our DFT code", "values": {"formation energy": -3.047}, "minus_measured": {"formation energy": 0.214}, "volume_above_measured_percent": 0.6, "vCPU_hours": 0.021, "longest_run": "Our DFT code, PBE+D3 single point (6 atoms, 144 k-points, spin-polarised): 5 s on 4 vCPUs (AMD EPYC)"}, {"method": "rev-vdW-DF2", "program": "VASP 6.6.1", "values": {"formation energy": -3.214}, "minus_measured": {"formation energy": 0.047}, "volume_above_measured_percent": 0.9}, {"method": "revPBE+D3", "program": "our DFT code", "values": {"formation energy": -2.923}, "minus_measured": {"formation energy": 0.338}, "volume_above_measured_percent": 0.5, "vCPU_hours": 0.014, "longest_run": "Our DFT code, revPBE+D3 relaxation (6 atoms, 144 k-points, 6 steps): 5 s on 4 vCPUs (Intel Xeon)"}, {"method": "rVV10", "program": "VASP 6.6.1", "values": {"formation energy": -3.244}, "minus_measured": {"formation energy": 0.017}, "volume_above_measured_percent": 3.3}, {"method": "vdW-DF-cx", "program": "VASP 6.6.1", "values": {"formation energy": -3.168}, "minus_measured": {"formation energy": 0.093}, "volume_above_measured_percent": -0.1}, {"method": "vdW-DF2", "program": "VASP 6.6.1", "values": {"formation energy": -3.358}, "minus_measured": {"formation energy": -0.097}, "volume_above_measured_percent": 6.6}, {"method": "vdW-DF3-opt2", "program": "VASP 6.6.1", "values": {"formation energy": -3.252}, "minus_measured": {"formation energy": 0.009}, "volume_above_measured_percent": 0.5}, {"method": "BEEF-vdW, with its ensemble's spread", "program": "VASP 6.6.1", "relaxed_again_from": "r²SCAN", "uncertainty_of_the_calculation": {"formation energy": 0.29}, "values": {"formation energy": -3.02}, "minus_measured": {"formation energy": 0.241}}], "meta-GGAs": [{"method": "LAK", "program": "VASP 6.6.1", "notes": ["Its formation energy is from ω-Ti (space group P6/mmm, ferrimagnetic in LAK, unlike the real metal; LAK puts this form 16 meV per atom lower than hcp Ti) and O₂ molecules."], "values": {"formation energy": -3.352}, "minus_measured": {"formation energy": -0.091}, "volume_above_measured_percent": 2.1}, {"method": "MS2", "program": "VASP 6.6.1", "values": {"formation energy": -3.171}, "minus_measured": {"formation energy": 0.09}, "volume_above_measured_percent": 0.2}, {"method": "revTPSS", "program": "VASP 6.6.1", "notes": ["In our tests this functional took one or more elements, which it isn't run on, to energies that seem too low by over 0.1 eV per atom. A compound could do the same."], "values": {"formation energy": -3.057}, "minus_measured": {"formation energy": 0.204}, "volume_above_measured_percent": 1.2}, {"method": "r²SCAN", "program": "our DFT code", "notes": ["Its formation energy is from ω-Ti (space group P6/mmm, lower in r²SCAN than its usual form) and O₂ molecules."], "values": {"formation energy": -3.312, "cohesive energy": 6.77}, "minus_measured": {"formation energy": -0.051, "cohesive energy": 0.15}, "volume_above_measured_percent": 0.1, "vCPU_hours": 0.023, "longest_run": "Our DFT code, r²SCAN single point (6 atoms, 144 k-points, spin-polarised): 5 s on 4 vCPUs (Intel Xeon)"}, {"method": "r²SCAN", "program": "VASP 6.6.1", "notes": ["Its formation energy is from ω-Ti (space group P6/mmm, lower in r²SCAN than its usual form) and O₂ molecules."], "values": {"formation energy": -3.329, "cohesive energy": 6.76}, "minus_measured": {"formation energy": -0.068, "cohesive energy": 0.14}, "volume_above_measured_percent": 0.1}, {"method": "r²SCAN", "program": "ABINIT 10.8.3", "notes": ["Its formation energy is from ω-Ti (space group P6/mmm, lower in r²SCAN than its usual form) and O₂ molecules.", "With this program's PAW files, the formation energies of some oxides, nitrides and fluorides lay 0.04 to 0.07 eV per atom from another program's in tests."], "values": {"formation energy": -3.299}, "minus_measured": {"formation energy": -0.038}, "volume_above_measured_percent": 0.5}, {"method": "r²SCAN+D3", "program": "our DFT code", "values": {"formation energy": -3.331}, "minus_measured": {"formation energy": -0.07}, "volume_above_measured_percent": -0.7, "vCPU_hours": 0.028, "longest_run": "Our DFT code, r²SCAN+D3 relaxation (6 atoms, 144 k-points, 6 steps): 8 s on 4 vCPUs (Intel Xeon)"}, {"method": "r²SCAN+D4", "program": "our DFT code", "values": {"formation energy": -3.371}, "minus_measured": {"formation energy": -0.11}, "volume_above_measured_percent": -0.6, "vCPU_hours": 0.024, "longest_run": "Our DFT code, r²SCAN+D4 relaxation (6 atoms, 144 k-points, 6 steps): 8 s on 4 vCPUs (Intel Xeon)"}, {"method": "r²SCAN+rVV10", "program": "our DFT code", "notes": ["Its formation energy is from ω-Ti (space group P6/mmm, lower in r²SCAN+rVV10 than its usual form) and O₂ molecules."], "values": {"formation energy": -3.371, "cohesive energy": 6.91}, "minus_measured": {"formation energy": -0.11, "cohesive energy": 0.29}, "volume_above_measured_percent": -0.5, "vCPU_hours": 0.039, "longest_run": "Our DFT code, r²SCAN+rVV10 relaxation (6 atoms, 144 k-points, 6 steps): 15 s on 4 vCPUs (Intel Xeon)"}, {"method": "SCAN", "program": "VASP 6.6.1", "notes": ["Its formation energy is from ω-Ti (space group P6/mmm, ferrimagnetic in SCAN, unlike the real metal; SCAN puts this form 27 meV per atom lower than hcp Ti) and O₂ molecules."], "values": {"formation energy": -3.364}, "minus_measured": {"formation energy": -0.103}, "volume_above_measured_percent": -0.5}], "hybrid functionals": [{"method": "HSE06", "program": "our DFT code", "values": {"formation energy": -3.18}, "minus_measured": {"formation energy": 0.081}, "volume_above_measured_percent": -0.9, "vCPU_hours": 0.4, "longest_run": "Our DFT code, HSE06 relaxation (6 atoms, 108 k-points, 5 steps): 71 s on 16 vCPUs (Intel Xeon)", "notes_on_the_results": {"notes": ["Its formation energy is from ω-Ti (space group P6/mmm, ferrimagnetic in the lowest state that our search found in HSE06, unlike the real metal; HSE06 puts this form 38 meV per atom lower than hcp Ti) and O₂ molecules."]}}, {"method": "HSE06", "program": "VASP 6.6.1", "values": {"formation energy": -3.185}, "minus_measured": {"formation energy": 0.076}, "volume_above_measured_percent": -1.0, "notes_on_the_results": {"notes": ["Its formation energy is from ω-Ti (space group P6/mmm, antiferromagnetic in the lowest state that our search found in HSE06, unlike the real metal; HSE06 puts this form 54 meV per atom lower than hcp Ti) and O₂ molecules."]}}, {"method": "HSE06+D3", "program": "our DFT code", "values": {"formation energy": -3.187}, "minus_measured": {"formation energy": 0.074}, "volume_above_measured_percent": -2.8, "vCPU_hours": 0.36, "longest_run": "Our DFT code, HSE06 single point with band energies (6 atoms, 200 k-points, bands at 3 k-points): 41 s on 16 vCPUs (Intel Xeon)", "notes_on_the_results": {"notes": ["Its formation energy is from ω-Ti (space group P6/mmm, ferrimagnetic in the lowest state that our search found in HSE06+D3, unlike the real metal; HSE06+D3 puts this form 37 meV per atom lower than hcp Ti) and O₂ molecules."]}}, {"method": "HSEsol", "program": "our DFT code", "values": {"formation energy": -3.279}, "minus_measured": {"formation energy": -0.018}, "volume_above_measured_percent": -2.9, "vCPU_hours": 0.34, "longest_run": "Our DFT code, HSEsol single point with band energies (6 atoms, 200 k-points, bands at 3 k-points): 42 s on 16 vCPUs (Intel Xeon)", "notes_on_the_results": {"notes": ["Its formation energy is from ω-Ti (space group P6/mmm, ferrimagnetic in the lowest state that our search found in HSEsol, unlike the real metal; HSEsol puts this form 27 meV per atom lower than hcp Ti) and O₂ molecules."]}}, {"method": "r²SCAN0", "program": "our DFT code", "values": {"formation energy": -3.379}, "minus_measured": {"formation energy": -0.118}, "volume_above_measured_percent": -2.1, "vCPU_hours": 0.21, "longest_run": "Our DFT code, r²SCAN0 relaxation (6 atoms, 108 k-points, 5 steps): 31 s on 16 vCPUs (Intel Xeon)", "notes_on_the_results": {"notes": ["Its formation energy is from ω-Ti (space group P6/mmm, ferrimagnetic in the lowest state that our search found in r²SCAN0, unlike the real metal; r²SCAN0 puts this form 99 meV per atom lower than hcp Ti) and O₂ molecules."]}}], "the RPA": [{"method": "RPA", "program": "VASP 6.6.1", "structure_from": "r²SCAN", "qualified_as": {"formation energy": "from hcp Ti"}, "uncertainty_of_the_calculation": {"formation energy": 0.03, "cohesive energy": 0.21}, "notes": ["The RPA's orbitals, r²SCAN's and not PBEsol's, were chosen here partly because they matched measured energies and volumes slightly better, in tests that may have included this crystal."], "values": {"formation energy": -3.19, "cohesive energy": 6.36}, "minus_measured": {"formation energy": 0.07, "cohesive energy": -0.26}}], "quantum Monte Carlo and coupled clusters": [{"method": "diffusion Monte Carlo", "program": "QMCPACK 4.4.0; Quantum ESPRESSO 7.5", "structure_from": "r²SCAN", "uncertainty_of_the_calculation": {"cohesive energy": 0.09}, "notes": ["In our tests, compounds of Ti were bound too weakly, by up to 0.8 eV for each such atom, so the cohesive energy of TiO₂ may be up to 0.27 eV per atom too low, beyond its error."], "values": {"cohesive energy": 6.52}, "minus_measured": {"cohesive energy": -0.1}}]}, "without_a_value": [{"methods": ["AM05 in VASP"], "why": "It ran, and gave no value of this that we count. Its report says: Elemental O couldn't be calculated in AM05, so there is no formation energy."}, {"methods": ["r²SCAN-L in VASP"], "why": "Our set-up doesn't run it."}, {"methods": ["OFR2 in VASP"], "why": "Our set-up doesn't run it."}, {"methods": ["AFQMC on cohesion, on r²SCAN in our DFT code"], "why": "It gave no result. Our DFT code calculated the energy by auxiliary-field quantum Monte Carlo (AFQMC) for the structure that r²SCAN relaxed, in a supercell of 12 atoms at one k-point, with a basis made from PBEsol's orbitals. VASP carried it to the infinite crystal by the random-phase approximation (RPA) on Hartree–Fock orbitals. There is no value, since the walk, which has no constraint, lost its mean phase in this supercell, so that its energy may be off by more than its error. Its energies give a cohesive energy of 6.66 ± 0.12 eV per atom, which is too unsure to count as a value. On the same structure, Hartree–Fock gives 3.84 eV per atom, and with the RPA's correlation on its orbitals it gives 5.93."}]}